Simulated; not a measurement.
{"formula": "Bi12SiO20", "space_group": "I23", "property": "cell", "units": {"volume": "Å³ per atom", "a": "Å"}, "notes": ["The measured volume is a single paper's, mostly at room temperature, and other papers' can differ from it by 1 or 2%.", "A calculated cell leaves out zero-point and thermal expansion, unless its method names them.", "The starting structure is a measured one from the Crystallography Open Database, with 33 atoms in the primitive cell.", "A method without structure_from relaxed the crystal itself. Its time sums all of its runs on this crystal, with any search of magnetic orders. A method with structure_from starts from that ground state, whose runs its time leaves out, and so does one with relaxed_again_from, which then relaxes the crystal by its own method. Runs on elements and free atoms, which many crystals share, are mostly left out too. Machines differ, so like runs' times can differ severalfold. K-points are counted before symmetry."], "measured": [{"quantity": "volume", "value": 15.63, "conditions": "at an unlisted temperature", "source": "Appl. Phys. A 74, S1016, 2002; COD 1533225"}, {"quantity": "a", "value": 10.104, "conditions": "at an unlisted temperature", "source": "Appl. Phys. A 74, S1016, 2002; COD 1533225"}], "calculated": {"the local density approximation": [{"method": "LDA", "program": "our DFT code", "values": {"volume": 14.91, "a": 9.947}, "minus_measured": {"volume": -0.72, "a": -0.157}, "volume_above_measured_percent": -4.6, "vCPU_hours": 0.57, "longest_run": "Our DFT code, LDA relaxation (33 atoms, 3×3×3 k-mesh, 10 steps): 3.8 min on 4 vCPUs (Intel Xeon)"}], "GGAs": [{"method": "AM05", "program": "VASP 6.6.1", "values": {"volume": 15.76, "a": 10.132}, "minus_measured": {"volume": 0.13, "a": 0.028}, "volume_above_measured_percent": 0.8}, {"method": "BLYP", "program": "our DFT code", "values": {"volume": 17.5, "a": 10.491}, "minus_measured": {"volume": 1.87, "a": 0.387}, "volume_above_measured_percent": 11.9, "vCPU_hours": 0.79, "longest_run": "Our DFT code, BLYP relaxation (33 atoms, 3×3×3 k-mesh, 15 steps): 4.1 min on 4 vCPUs (Intel Xeon)"}, {"method": "PBE", "program": "VASP 6.6.1", "values": {"volume": 16.47, "a": 10.282}, "minus_measured": {"volume": 0.84, "a": 0.178}, "volume_above_measured_percent": 5.4}, {"method": "PBE", "program": "our DFT code", "values": {"volume": 16.46, "a": 10.28}, "minus_measured": {"volume": 0.83, "a": 0.176}, "volume_above_measured_percent": 5.3, "vCPU_hours": 0.78, "longest_run": "Our DFT code, PBE relaxation (33 atoms, 3×3×3 k-mesh, 10 steps): 2.8 min on 4 vCPUs (Intel Xeon)"}, {"method": "PBEsol", "program": "our DFT code", "values": {"volume": 15.48, "a": 10.072}, "minus_measured": {"volume": -0.15, "a": -0.032}, "volume_above_measured_percent": -0.9, "vCPU_hours": 0.73, "longest_run": "Our DFT code, PBEsol relaxation (33 atoms, 3×3×3 k-mesh, 10 steps): 4.2 min on 4 vCPUs (Intel Xeon)"}, {"method": "PBEsol", "program": "VASP 6.6.1", "values": {"volume": 15.5, "a": 10.077}, "minus_measured": {"volume": -0.13, "a": -0.027}, "volume_above_measured_percent": -0.8}, {"method": "revPBE", "program": "our DFT code", "values": {"volume": 17.07, "a": 10.406}, "minus_measured": {"volume": 1.44, "a": 0.302}, "volume_above_measured_percent": 9.2, "vCPU_hours": 0.8, "longest_run": "Our DFT code, revPBE relaxation (33 atoms, 3×3×3 k-mesh, 12 steps): 3.4 min on 4 vCPUs (Intel Xeon)"}, {"method": "RPBE", "program": "our DFT code", "values": {"volume": 17.31, "a": 10.454}, "minus_measured": {"volume": 1.68, "a": 0.35}, "volume_above_measured_percent": 10.8, "vCPU_hours": 0.74, "longest_run": "Our DFT code, RPBE relaxation (33 atoms, 3×3×3 k-mesh, 13 steps): 3.8 min on 4 vCPUs (Intel Xeon)"}, {"method": "PBEsol, at 300 K with vibrations, on the crystal relaxed again in that", "program": "Our DFT code; the learned potential PET-OMAD; the learned potential PET-MAD; the learned potential PET-OMat", "relaxed_again_from": "r²SCAN", "calculation": "quasi-harmonic phonons", "notes": ["Learned potentials only chose its wavevectors and screened its stability."], "values": {"volume": 15.74}, "details": {"volume": "and 15.48 without them"}, "minus_measured": {"volume": 0.11}, "vCPU_hours": 6.9, "longest_run": "Our DFT code, PBEsol relaxation (33 atoms, 3×3×3 k-mesh, 8 steps): 2.4 min on 4 vCPUs (Intel Xeon)"}], "GGAs with dispersion forces": [{"method": "BEEF-vdW", "program": "VASP 6.6.1", "values": {"volume": 16.73, "a": 10.336}, "minus_measured": {"volume": 1.1, "a": 0.232}, "volume_above_measured_percent": 7.0}, {"method": "optB86b-vdW", "program": "VASP 6.6.1", "values": {"volume": 15.71, "a": 10.122}, "minus_measured": {"volume": 0.08, "a": 0.018}, "volume_above_measured_percent": 0.5}, {"method": "optB88-vdW", "program": "VASP 6.6.1", "values": {"volume": 15.98, "a": 10.179}, "minus_measured": {"volume": 0.35, "a": 0.075}, "volume_above_measured_percent": 2.2}, {"method": "PBE+D3", "program": "our DFT code", "values": {"volume": 15.74, "a": 10.127}, "minus_measured": {"volume": 0.11, "a": 0.023}, "volume_above_measured_percent": 0.7, "vCPU_hours": 0.61, "longest_run": "Our DFT code, PBE+D3 relaxation (33 atoms, 3×3×3 k-mesh, 9 steps): 2.5 min on 4 vCPUs (Intel Xeon)"}, {"method": "rev-vdW-DF2", "program": "VASP 6.6.1", "values": {"volume": 15.82, "a": 10.146}, "minus_measured": {"volume": 0.19, "a": 0.042}, "volume_above_measured_percent": 1.3}, {"method": "revPBE+D3", "program": "our DFT code", "values": {"volume": 15.63, "a": 10.103}, "minus_measured": {"volume": 0.0, "a": -0.001}, "volume_above_measured_percent": 0.0, "vCPU_hours": 0.64, "longest_run": "Our DFT code, revPBE+D3 relaxation (33 atoms, 3×3×3 k-mesh, 9 steps): 2.6 min on 4 vCPUs (Intel Xeon)"}, {"method": "rVV10", "program": "VASP 6.6.1", "values": {"volume": 16.28, "a": 10.242}, "minus_measured": {"volume": 0.65, "a": 0.138}, "volume_above_measured_percent": 4.2}, {"method": "vdW-DF-cx", "program": "VASP 6.6.1", "values": {"volume": 15.47, "a": 10.069}, "minus_measured": {"volume": -0.16, "a": -0.035}, "volume_above_measured_percent": -1.0}, {"method": "vdW-DF2", "program": "VASP 6.6.1", "values": {"volume": 17.47, "a": 10.486}, "minus_measured": {"volume": 1.84, "a": 0.382}, "volume_above_measured_percent": 11.8}, {"method": "vdW-DF3-opt2", "program": "VASP 6.6.1", "values": {"volume": 15.72, "a": 10.124}, "minus_measured": {"volume": 0.09, "a": 0.02}, "volume_above_measured_percent": 0.6}], "meta-GGAs": [{"method": "LAK", "program": "VASP 6.6.1", "values": {"volume": 16.62, "a": 10.313}, "minus_measured": {"volume": 0.99, "a": 0.209}, "volume_above_measured_percent": 6.3}, {"method": "MS2", "program": "VASP 6.6.1", "values": {"volume": 15.53, "a": 10.082}, "minus_measured": {"volume": -0.1, "a": -0.022}, "volume_above_measured_percent": -0.6}, {"method": "revTPSS", "program": "VASP 6.6.1", "values": {"volume": 15.59, "a": 10.096}, "minus_measured": {"volume": -0.04, "a": -0.008}, "volume_above_measured_percent": -0.2}, {"method": "r²SCAN", "program": "our DFT code", "values": {"volume": 15.83, "a": 10.147}, "minus_measured": {"volume": 0.2, "a": 0.043}, "volume_above_measured_percent": 1.3, "vCPU_hours": 0.75, "longest_run": "Our DFT code, r²SCAN single point (33 atoms, 3×3×3 k-mesh, spin-polarised): 86 s on 4 vCPUs (AMD EPYC)"}, {"method": "r²SCAN", "program": "VASP 6.6.1", "values": {"volume": 15.85, "a": 10.151}, "minus_measured": {"volume": 0.22, "a": 0.047}, "volume_above_measured_percent": 1.4}, {"method": "r²SCAN", "program": "ABINIT 10.8.3", "values": {"volume": 15.83, "a": 10.147}, "minus_measured": {"volume": 0.2, "a": 0.043}, "volume_above_measured_percent": 1.3}, {"method": "r²SCAN+D3", "program": "our DFT code", "values": {"volume": 15.53, "a": 10.082}, "minus_measured": {"volume": -0.1, "a": -0.022}, "volume_above_measured_percent": -0.7, "vCPU_hours": 0.76, "longest_run": "Our DFT code, r²SCAN+D3 single point (33 atoms, 3×3×3 k-mesh, spin-polarised): 2.2 min on 4 vCPUs (Intel Xeon)"}, {"method": "r²SCAN+D4", "program": "our DFT code", "values": {"volume": 15.59, "a": 10.095}, "minus_measured": {"volume": -0.04, "a": -0.009}, "volume_above_measured_percent": -0.3, "vCPU_hours": 0.79, "longest_run": "Our DFT code, r²SCAN+D4 single point (33 atoms, 3×3×3 k-mesh, spin-polarised): 2.2 min on 4 vCPUs (Intel Xeon)"}, {"method": "r²SCAN+rVV10", "program": "our DFT code", "values": {"volume": 15.47, "a": 10.07}, "minus_measured": {"volume": -0.16, "a": -0.034}, "volume_above_measured_percent": -1.0, "vCPU_hours": 1.4, "longest_run": "Our DFT code, r²SCAN+rVV10 relaxation (33 atoms, 3×3×3 k-mesh, 9 steps): 2.4 min on 16 vCPUs (AMD EPYC)"}, {"method": "SCAN", "program": "VASP 6.6.1", "values": {"volume": 15.7, "a": 10.12}, "minus_measured": {"volume": 0.07, "a": 0.016}, "volume_above_measured_percent": 0.5}], "hybrid functionals": [{"method": "B3LYP", "program": "our DFT code", "values": {"volume": 16.78, "a": 10.346}, "minus_measured": {"volume": 1.15, "a": 0.242}, "volume_above_measured_percent": 7.4, "vCPU_hours": 4.9, "longest_run": "Our DFT code, B3LYP relaxation (33 atoms, 3×3×3 k-mesh, 8 steps): 10 min on 16 vCPUs (AMD EPYC)"}, {"method": "HSE06", "program": "our DFT code", "values": {"volume": 15.93, "a": 10.168}, "minus_measured": {"volume": 0.3, "a": 0.064}, "volume_above_measured_percent": 1.9, "vCPU_hours": 5.3, "longest_run": "Our DFT code, HSE06 relaxation (33 atoms, 3×3×3 k-mesh, 7 steps): 13 min on 16 vCPUs (AMD EPYC)"}, {"method": "HSE06", "program": "VASP 6.6.1", "values": {"volume": 15.9, "a": 10.161}, "minus_measured": {"volume": 0.27, "a": 0.057}, "volume_above_measured_percent": 1.7}, {"method": "HSE06+D3", "program": "our DFT code", "values": {"volume": 15.11, "a": 9.992}, "minus_measured": {"volume": -0.52, "a": -0.112}, "volume_above_measured_percent": -3.3, "vCPU_hours": 4.2, "longest_run": "Our DFT code, HSE06+D3 relaxation (33 atoms, 3×3×3 k-mesh, 7 steps): 8.4 min on 16 vCPUs (AMD EPYC)"}, {"method": "HSEsol", "program": "our DFT code", "values": {"volume": 15.29, "a": 10.03}, "minus_measured": {"volume": -0.34, "a": -0.074}, "volume_above_measured_percent": -2.2, "vCPU_hours": 7.5, "longest_run": "Our DFT code, HSEsol relaxation (33 atoms, 3×3×3 k-mesh, 7 steps): 24 min on 16 vCPUs (Intel Xeon)"}, {"method": "PBE0", "program": "our DFT code", "values": {"volume": 15.9, "a": 10.162}, "minus_measured": {"volume": 0.27, "a": 0.058}, "volume_above_measured_percent": 1.7, "vCPU_hours": 4.8, "longest_run": "Our DFT code, PBE0 relaxation (33 atoms, 3×3×3 k-mesh, 7 steps): 9.5 min on 16 vCPUs (AMD EPYC)"}, {"method": "r²SCAN0", "program": "our DFT code", "values": {"volume": 15.6, "a": 10.097}, "minus_measured": {"volume": -0.03, "a": -0.007}, "volume_above_measured_percent": -0.2, "vCPU_hours": 3.6, "longest_run": "Our DFT code, r²SCAN0 relaxation (33 atoms, 3×3×3 k-mesh, 7 steps): 8.3 min on 16 vCPUs (AMD EPYC)"}, {"method": "r²SCANh", "program": "our DFT code", "values": {"volume": 15.73, "a": 10.127}, "minus_measured": {"volume": 0.1, "a": 0.023}, "volume_above_measured_percent": 0.7, "vCPU_hours": 4.0, "longest_run": "Our DFT code, r²SCANh relaxation (33 atoms, 3×3×3 k-mesh, 7 steps): 10 min on 16 vCPUs (AMD EPYC)"}]}, "without_a_value": [{"methods": ["r²SCAN-L in VASP"], "why": "Our set-up doesn't run it."}, {"methods": ["OFR2 in VASP"], "why": "Our set-up doesn't run it."}, {"methods": ["AFQMC on the volume, on r²SCAN in our DFT code"], "why": "Our set-up doesn't run it: Its cell has over 168 electrons to be walked, which is too many for the memory that a run is given here."}]}